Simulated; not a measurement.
{"formula": "ThN", "space_group": "Fm-3m", "property": "formation and cohesive energy", "units": {"formation energy": "eV per atom", "cohesive energy": "eV per atom"}, "notes": ["A measured enthalpy of formation is usually for about 298 K, and from the elements in their standard states. It includes zero-point motion and the heat that the compound and its elements take up from 0 K, which a calculated formation energy leaves out.", "The measured volume is a single paper's, mostly at room temperature, and other papers' can differ from it by 1 or 2%.", "The starting structure is a measured one from the Crystallography Open Database, with 2 atoms in the primitive cell.", "A method without structure_from relaxed the crystal itself. Its time sums all of its runs on this crystal, with any search of magnetic orders. A method with structure_from starts from that ground state, whose runs its time leaves out, and so does one with relaxed_again_from, which then relaxes the crystal by its own method. Runs on elements and free atoms, which many crystals share, are mostly left out too. Machines differ, so like runs' times can differ severalfold. K-points are counted before symmetry."], "measured": [{"quantity": "enthalpy of formation", "value": -1.964, "conditions": "at 298 K, from the decomposition pressure of Th₃N₄, taken here to be of the form with space group Fm-3m", "source": "quoted by Peterson and Curtis, ORNL-4503, 1973"}, {"quantity": "cohesive energy", "value": 7.53, "conditions": "as an enthalpy, which we made from the first enthalpy of formation above and the elements' measured enthalpies of atomisation at 298 K", "source": "for the elements, Cox et al., CODATA Key Values for Thermodynamics, 1989", "remark": "Vibrations, and the free atoms' spin–orbit coupling, usually put such a value below the cohesive energy that is calculated without them, most of all with light or with heavy elements."}], "calculated": {"learned potentials": [{"method": "MACE-MPA-0 (a learned potential that was trained on PBE), at its own relaxed structure and not DFT's", "program": "UPET 0.3.1; MACE 0.3.16; ASE 3.30", "values": {"formation energy": -1.571}, "minus_measured": {"formation energy": 0.393}, "vCPU_hours": 0.23, "longest_run": "The learned potentials MACE-MPA-0, PET-MAD, PET-OMat and PET-OMATPES, relaxation in each (28 atoms): 31 s on 4 vCPUs (Intel Xeon)", "time_is_shared_with": ["PET-MAD", "PET-OMATPES", "PET-OMat"]}, {"method": "PET-MAD (a learned potential that was trained on r²SCAN), at its own relaxed structure and not DFT's", "program": "UPET 0.3.1; MACE 0.3.16; ASE 3.30", "values": {"formation energy": -1.769}, "minus_measured": {"formation energy": 0.195}, "vCPU_hours": 0.23, "longest_run": "The learned potentials MACE-MPA-0, PET-MAD, PET-OMat and PET-OMATPES, relaxation in each (28 atoms): 31 s on 4 vCPUs (Intel Xeon)", "time_is_shared_with": ["PET-OMATPES", "PET-OMat", "MACE-MPA-0"]}, {"method": "PET-OMat (a learned potential that was trained on PBE), at its own relaxed structure and not DFT's", "program": "UPET 0.3.1; MACE 0.3.16; ASE 3.30", "values": {"formation energy": -1.568}, "minus_measured": {"formation energy": 0.396}, "vCPU_hours": 0.23, "longest_run": "The learned potentials MACE-MPA-0, PET-MAD, PET-OMat and PET-OMATPES, relaxation in each (28 atoms): 31 s on 4 vCPUs (Intel Xeon)", "time_is_shared_with": ["PET-MAD", "PET-OMATPES", "MACE-MPA-0"]}, {"method": "PET-OMATPES (a learned potential that was trained on r²SCAN), at its own relaxed structure and not DFT's", "program": "UPET 0.3.1; MACE 0.3.16; ASE 3.30", "values": {"formation energy": -1.739}, "minus_measured": {"formation energy": 0.225}, "vCPU_hours": 0.23, "longest_run": "The learned potentials MACE-MPA-0, PET-MAD, PET-OMat and PET-OMATPES, relaxation in each (28 atoms): 31 s on 4 vCPUs (Intel Xeon)", "time_is_shared_with": ["PET-MAD", "PET-OMat", "MACE-MPA-0"]}], "the local density approximation": [{"method": "LDA", "program": "our DFT code", "notes": ["Its PAW files were made for PBE, and in tests two programs' LDA formation energies typically differed by 0.01 eV per atom, and by 0.02 in oxides."], "values": {"formation energy": -1.853}, "minus_measured": {"formation energy": 0.111}, "volume_above_measured_percent": -3.0, "vCPU_hours": 0.027, "longest_run": "Our DFT code, LDA relaxation (2 atoms, 18×18×18 k-mesh, 3 steps): 5 s on 4 vCPUs (AMD EPYC)"}], "GGAs": [{"method": "AM05", "program": "VASP 6.6.1", "notes": ["H₂ and N₂ may have been run in smaller boxes in this functional, which moves their energies by about 4 and 3 meV per atom."], "values": {"formation energy": -1.586}, "minus_measured": {"formation energy": 0.378}, "volume_above_measured_percent": -1.5}, {"method": "BLYP", "program": "our DFT code", "values": {"formation energy": -1.521}, "minus_measured": {"formation energy": 0.443}, "volume_above_measured_percent": 5.5, "vCPU_hours": 0.034, "longest_run": "Our DFT code, BLYP relaxation (2 atoms, 18×18×18 k-mesh, 3 steps): 8 s on 4 vCPUs (Intel Xeon)"}, {"method": "PBE", "program": "VASP 6.6.1", "values": {"formation energy": -1.546}, "minus_measured": {"formation energy": 0.418}, "volume_above_measured_percent": 1.5}, {"method": "PBE", "program": "our DFT code", "values": {"formation energy": -1.539}, "minus_measured": {"formation energy": 0.425}, "volume_above_measured_percent": 1.4, "vCPU_hours": 0.027, "longest_run": "Our DFT code, PBE relaxation (2 atoms, 18×18×18 k-mesh, 4 steps): 5 s on 4 vCPUs (AMD EPYC)"}, {"method": "PBEsol", "program": "our DFT code", "values": {"formation energy": -1.675}, "minus_measured": {"formation energy": 0.289}, "volume_above_measured_percent": -1.5, "vCPU_hours": 0.03, "longest_run": "Our DFT code, PBEsol relaxation (2 atoms, 18×18×18 k-mesh, 3 steps): 8 s on 4 vCPUs (Intel Xeon)"}, {"method": "PBEsol", "program": "VASP 6.6.1", "values": {"formation energy": -1.689}, "minus_measured": {"formation energy": 0.275}, "volume_above_measured_percent": -1.3}, {"method": "revPBE", "program": "our DFT code", "values": {"formation energy": -1.409}, "minus_measured": {"formation energy": 0.555}, "volume_above_measured_percent": 2.4, "vCPU_hours": 0.029, "longest_run": "Our DFT code, revPBE relaxation (2 atoms, 18×18×18 k-mesh, 4 steps): 6 s on 4 vCPUs (AMD EPYC)"}, {"method": "RPBE", "program": "our DFT code", "values": {"formation energy": -1.39}, "minus_measured": {"formation energy": 0.574}, "volume_above_measured_percent": 2.8, "vCPU_hours": 0.029, "longest_run": "Our DFT code, RPBE single point (2 atoms, 12×12×12 k-mesh, spin-polarised, light settings): 5 s on 4 vCPUs (Intel Xeon)"}], "GGAs with dispersion forces": [{"method": "BEEF-vdW", "program": "VASP 6.6.1", "values": {"formation energy": -1.521}, "minus_measured": {"formation energy": 0.443}, "volume_above_measured_percent": 2.1}, {"method": "optB86b-vdW", "program": "VASP 6.6.1", "values": {"formation energy": -1.746}, "minus_measured": {"formation energy": 0.218}, "volume_above_measured_percent": 0.3}, {"method": "optB88-vdW", "program": "VASP 6.6.1", "values": {"formation energy": -1.767}, "minus_measured": {"formation energy": 0.197}, "volume_above_measured_percent": 1.7}, {"method": "rev-vdW-DF2", "program": "VASP 6.6.1", "values": {"formation energy": -1.728}, "minus_measured": {"formation energy": 0.236}, "volume_above_measured_percent": 0.4}, {"method": "rVV10", "program": "VASP 6.6.1", "values": {"formation energy": -1.632}, "minus_measured": {"formation energy": 0.332}, "volume_above_measured_percent": 4.5}, {"method": "vdW-DF-cx", "program": "VASP 6.6.1", "values": {"formation energy": -1.738}, "minus_measured": {"formation energy": 0.226}, "volume_above_measured_percent": -0.7}, {"method": "vdW-DF2", "program": "VASP 6.6.1", "values": {"formation energy": -1.606}, "minus_measured": {"formation energy": 0.358}, "volume_above_measured_percent": 8.5}, {"method": "vdW-DF3-opt2", "program": "VASP 6.6.1", "values": {"formation energy": -1.759}, "minus_measured": {"formation energy": 0.205}, "volume_above_measured_percent": 0.2}, {"method": "BEEF-vdW, with its ensemble's spread", "program": "VASP 6.6.1", "relaxed_again_from": "r²SCAN", "uncertainty_of_the_calculation": {"formation energy": 0.23}, "values": {"formation energy": -1.521}, "minus_measured": {"formation energy": 0.443}}], "meta-GGAs": [{"method": "LAK", "program": "VASP 6.6.1", "values": {"formation energy": -1.628}, "minus_measured": {"formation energy": 0.336}, "volume_above_measured_percent": 4.1}, {"method": "MS2", "program": "VASP 6.6.1", "values": {"formation energy": -1.585}, "minus_measured": {"formation energy": 0.379}, "volume_above_measured_percent": -1.2}, {"method": "OFR2", "program": "VASP 6.6.1", "notes": ["In our tests this functional took one or more elements, which it isn't run on, to energies that seem too low by over 0.1 eV per atom. A compound could do the same."], "values": {"formation energy": -1.721}, "minus_measured": {"formation energy": 0.243}, "volume_above_measured_percent": -0.7}, {"method": "revTPSS", "program": "VASP 6.6.1", "notes": ["In our tests this functional took one or more elements, which it isn't run on, to energies that seem too low by over 0.1 eV per atom. A compound could do the same."], "values": {"formation energy": -1.653}, "minus_measured": {"formation energy": 0.311}, "volume_above_measured_percent": 0.3}, {"method": "r²SCAN", "program": "our DFT code", "values": {"formation energy": -1.728, "cohesive energy": 7.09}, "minus_measured": {"formation energy": 0.236, "cohesive energy": -0.44}, "volume_above_measured_percent": 1.1, "vCPU_hours": 0.061, "longest_run": "Our DFT code, r²SCAN relaxation (2 atoms, 18×18×18 k-mesh, 4 steps): 16 s on 4 vCPUs (Intel Xeon)"}, {"method": "r²SCAN", "program": "VASP 6.6.1", "values": {"formation energy": -1.729, "cohesive energy": 7.08}, "minus_measured": {"formation energy": 0.235, "cohesive energy": -0.45}, "volume_above_measured_percent": 1.2}, {"method": "r²SCAN+D4", "program": "our DFT code", "values": {"formation energy": -1.793}, "minus_measured": {"formation energy": 0.171}, "volume_above_measured_percent": 0.4, "vCPU_hours": 0.04, "longest_run": "Our DFT code, r²SCAN+D4 relaxation (2 atoms, 18×18×18 k-mesh, 4 steps): 10 s on 4 vCPUs (Intel Xeon)"}, {"method": "r²SCAN+rVV10", "program": "our DFT code", "values": {"formation energy": -1.8, "cohesive energy": 7.37}, "minus_measured": {"formation energy": 0.164, "cohesive energy": -0.16}, "volume_above_measured_percent": 0.3, "vCPU_hours": 0.037, "longest_run": "Our DFT code, r²SCAN+rVV10 relaxation (2 atoms, 18×18×18 k-mesh, 4 steps): 7 s on 4 vCPUs (AMD EPYC)"}, {"method": "r²SCAN-L", "program": "VASP 6.6.1", "notes": ["In our tests this functional took one or more elements, which it isn't run on, to energies that seem too low by over 0.1 eV per atom. A compound could do the same."], "values": {"formation energy": -1.703}, "minus_measured": {"formation energy": 0.261}, "volume_above_measured_percent": 1.4}, {"method": "SCAN", "program": "VASP 6.6.1", "values": {"formation energy": -1.693}, "minus_measured": {"formation energy": 0.271}, "volume_above_measured_percent": 0.6}, {"method": "r²SCAN+rVV10, corrected for spin–orbit coupling", "program": "our DFT code", "structure_from": "r²SCAN+rVV10", "spin_orbit_shift_from": {"formation energy": "r²SCAN+rVV10+SOC in our DFT code"}, "values": {"formation energy": -1.794}, "minus_measured": {"formation energy": 0.17}, "vCPU_hours": 0.0078, "longest_run": "Our DFT code, r²SCAN+rVV10+SOC single point with density of states (2 atoms, 16×16×16 k-mesh): 7 s on 4 vCPUs (AMD EPYC)"}, {"method": "r²SCAN, corrected for spin–orbit coupling", "program": "our DFT code", "structure_from": "r²SCAN", "spin_orbit_shift_from": {"formation energy": "r²SCAN+SOC in our DFT code"}, "values": {"formation energy": -1.721}, "minus_measured": {"formation energy": 0.243}, "vCPU_hours": 0.012, "longest_run": "Our DFT code, r²SCAN+SOC single point with density of states (2 atoms, 16×16×16 k-mesh): 11 s on 4 vCPUs (Intel Xeon 6975P-C)"}], "hybrid functionals": [{"method": "B3LYP", "program": "our DFT code", "values": {"formation energy": -1.625}, "minus_measured": {"formation energy": 0.339}, "volume_above_measured_percent": 3.2, "vCPU_hours": 0.63, "longest_run": "Our DFT code, B3LYP relaxation (2 atoms, 11×11×11 k-mesh, 5 steps): 2.1 min on 16 vCPUs (Intel Xeon)"}, {"method": "HSE06", "program": "our DFT code", "values": {"formation energy": -1.63}, "minus_measured": {"formation energy": 0.334}, "volume_above_measured_percent": -0.4, "vCPU_hours": 0.76, "longest_run": "Our DFT code, HSE06 relaxation (2 atoms, 11×11×11 k-mesh, 5 steps): 2.6 min on 16 vCPUs (AMD EPYC)"}, {"method": "HSE06", "program": "VASP 6.6.1", "values": {"formation energy": -1.645}, "minus_measured": {"formation energy": 0.319}, "volume_above_measured_percent": -0.2}, {"method": "HSE06+D3", "program": "our DFT code", "values": {"formation energy": -1.768}, "minus_measured": {"formation energy": 0.196}, "volume_above_measured_percent": -3.3, "vCPU_hours": 0.39, "longest_run": "Our DFT code, HSE06+D3 relaxation (2 atoms, 11×11×11 k-mesh, 5 steps): 79 s on 16 vCPUs (AMD EPYC)"}, {"method": "HSEsol", "program": "our DFT code", "values": {"formation energy": -1.74}, "minus_measured": {"formation energy": 0.224}, "volume_above_measured_percent": -2.0, "vCPU_hours": 0.62, "longest_run": "Our DFT code, HSEsol relaxation (2 atoms, 11×11×11 k-mesh, 5 steps): 2.1 min on 16 vCPUs (Intel Xeon)"}, {"method": "PBE0", "program": "our DFT code", "values": {"formation energy": -1.647}, "minus_measured": {"formation energy": 0.317}, "volume_above_measured_percent": -0.3, "vCPU_hours": 0.75, "longest_run": "Our DFT code, PBE0 relaxation (2 atoms, 11×11×11 k-mesh, 5 steps): 2.6 min on 16 vCPUs (AMD EPYC)"}, {"method": "r²SCAN0", "program": "our DFT code", "values": {"formation energy": -1.757}, "minus_measured": {"formation energy": 0.207}, "volume_above_measured_percent": 0.0, "vCPU_hours": 0.79, "longest_run": "Our DFT code, r²SCAN0 relaxation (2 atoms, 11×11×11 k-mesh, 5 steps): 2.7 min on 16 vCPUs (Intel Xeon)"}, {"method": "r²SCANh", "program": "our DFT code", "values": {"formation energy": -1.74}, "minus_measured": {"formation energy": 0.224}, "volume_above_measured_percent": 0.7, "vCPU_hours": 0.75, "longest_run": "Our DFT code, r²SCANh relaxation (2 atoms, 11×11×11 k-mesh, 4 steps): 2.6 min on 16 vCPUs (AMD EPYC)"}, {"method": "HSE06, corrected for spin–orbit coupling", "program": "our DFT code", "structure_from": "HSE06", "spin_orbit_shift_from": {"formation energy": "r²SCAN+SOC in our DFT code"}, "values": {"formation energy": -1.624}, "minus_measured": {"formation energy": 0.34}, "vCPU_hours": 0.0078, "longest_run": "Our DFT code, r²SCAN+SOC single point with density of states (2 atoms, 16×16×16 k-mesh): 7 s on 4 vCPUs (AMD EPYC)"}], "the RPA": [{"method": "RPA", "program": "VASP 6.6.1", "structure_from": "r²SCAN", "uncertainty_of_the_calculation": {"formation energy": 0.31}, "notes": ["In our tests VASP's RPA missed the measured formation enthalpies of seven relaxed compounds of Th, U, Np and Pu by 0.20 eV per atom on average, mostly by binding them too weakly, and r²SCAN by 0.07.", "The RPA's orbitals, r²SCAN's and not PBEsol's, were chosen here partly because they matched measured energies and volumes slightly better, in tests that may have included this crystal."], "values": {"formation energy": -1.5}, "minus_measured": {"formation energy": 0.46}}]}, "without_a_value": [{"methods": ["revPBE+D3 in our DFT code"]}, {"methods": ["r²SCAN+D3 in our DFT code"]}, {"methods": ["r²SCAN in ABINIT"], "why": "Our set-up doesn't run it."}, {"methods": ["PBE+D3 in our DFT code"]}, {"methods": ["AFQMC on cohesion, on r²SCAN in our DFT code"], "why": "Our set-up doesn't run it: This set-up of AFQMC has no energy for a free atom of Th."}, {"methods": ["diffusion Monte Carlo on cohesion, on r²SCAN in our DFT code"], "why": "Our set-up doesn't run it: This tool has no energy for a free atom of Th."}]}